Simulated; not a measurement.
{"formula": "PdCrO2", "space_group": "R-3m", "property": "magnetic order and moments", "units": {"spin moment of Cr": "μB"}, "notes": ["A real order can be non-collinear, or repeat over a longer distance than any of the few arrangements that are calculated.", "An ordered moment that is measured by neutrons includes the orbital part, and in an antiferromagnet is lowered by zero-point fluctuations of the spins, while a calculated one is the spin within a sphere.", "An atom's calculated moment is the spin within a sphere whose radius is about 0.4 of its shortest bond. That isn't what is measured: in an ionic crystal it leaves out part of the ion's spin, a tenth in one test. So no difference from a measured moment is worked out.", "A calculated order is given here only by its sort, so an antiferromagnetic one may have another pattern than the measured one.", "A ground state's magnetic order is among collinear orders.", "A ground state's spin moment of Cr is of the spin within an atomic sphere.", "A hybrid's magnetic order is among a few collinear orders from r²SCAN's search.", "The starting structure is a calculated one from the Materials Project, with 4 atoms in the primitive cell.", "The ground states with a U are in r²SCAN+U (U = 1 eV on Cr) and PBE+U (U = 2.8 eV on Cr).", "Each ground state has the lowest of a few collinear magnetic orders, which needn't be the real crystal's.", "A method without structure_from relaxed the crystal itself. Its time sums all of its runs on this crystal, with any search of magnetic orders. A method with structure_from starts from that ground state, whose runs its time leaves out, and so does one with relaxed_again_from, which then relaxes the crystal by its own method. Runs on elements and free atoms, which many crystals share, are mostly left out too. Machines differ, so like runs' times can differ severalfold. K-points are counted before symmetry."], "notes_on_several_methods": [{"methods": ["LDA", "AM05", "BLYP", "PBE", "PBEsol", "revPBE", "RPBE", "BEEF-vdW", "optB86b-vdW", "optB88-vdW", "PBE+D3", "rev-vdW-DF2", "revPBE+D3", "rVV10", "vdW-DF-cx", "vdW-DF2", "vdW-DF3-opt2", "LAK", "MS2", "revTPSS", "r²SCAN", "r²SCAN+D3", "r²SCAN+D4", "r²SCAN+rVV10", "SCAN"], "note": "The ground state's runs didn't search the filling of the open d or f shell, so a state of lower energy, perhaps with a gap, may have been missed."}], "measured": [{"quantity": "magnetic order", "value": "antiferromagnetic", "conditions": "in a commensurate 120° pattern, at 2 K, by neutron diffraction, on a single crystal", "source": "Takatsu et al., arXiv:1403.2804, 2014"}, {"quantity": "ordered moment of Cr", "value": 2.2, "conditions": "at 2 K, by neutron diffraction, on a single crystal", "source": "Takatsu et al., arXiv:1403.2804, 2014"}], "calculated": {"the local density approximation": [{"method": "LDA", "program": "our DFT code", "values": {"magnetic order": "antiferromagnetic", "spin moment of Cr": 1.89}, "vCPU_hours": 1.4, "longest_run": "Our DFT code, LDA single point with band energies (16 atoms, 1,568 k-points, bands at 387 k-points, spin-polarised): 34 s on 16 vCPUs (AMD EPYC)"}], "GGAs": [{"method": "AM05", "program": "VASP 6.6.1", "values": {"magnetic order": "antiferromagnetic", "spin moment of Cr": 2.1}}, {"method": "BLYP", "program": "our DFT code", "values": {"magnetic order": "antiferromagnetic", "spin moment of Cr": 2.27}, "vCPU_hours": 1.5, "longest_run": "Our DFT code, BLYP single point with band energies (16 atoms, 1,568 k-points, bands at 348 k-points, spin-polarised): 63 s on 16 vCPUs (AMD EPYC)"}, {"method": "PBE", "program": "our DFT code", "values": {"magnetic order": "antiferromagnetic", "spin moment of Cr": 2.22}, "vCPU_hours": 1.5, "longest_run": "Our DFT code, PBE single point with band energies (16 atoms, 1,568 k-points, bands at 344 k-points, spin-polarised): 62 s on 16 vCPUs (AMD EPYC)"}, {"method": "PBEsol", "program": "our DFT code", "values": {"magnetic order": "antiferromagnetic", "spin moment of Cr": 2.1}, "vCPU_hours": 0.87, "longest_run": "Our DFT code, PBEsol single point (16 atoms, 1,568 k-points, spin-polarised): 39 s on 16 vCPUs (AMD EPYC)"}, {"method": "revPBE", "program": "our DFT code", "values": {"magnetic order": "antiferromagnetic", "spin moment of Cr": 2.27}, "vCPU_hours": 1.7, "longest_run": "Our DFT code, revPBE single point (16 atoms, 1,568 k-points, spin-polarised): 2.2 min on 16 vCPUs (Intel Xeon)"}, {"method": "RPBE", "program": "our DFT code", "values": {"magnetic order": "antiferromagnetic", "spin moment of Cr": 2.29}, "vCPU_hours": 2.3, "longest_run": "Our DFT code, RPBE relaxation (16 atoms, 1,568 k-points, spin-polarised, 5 steps): 3.4 min on 16 vCPUs (Intel Xeon)"}], "GGAs with dispersion forces": [{"method": "BEEF-vdW", "program": "VASP 6.6.1", "values": {"magnetic order": "antiferromagnetic", "spin moment of Cr": 2.33}}, {"method": "optB86b-vdW", "program": "VASP 6.6.1", "values": {"magnetic order": "antiferromagnetic", "spin moment of Cr": 2.18}}, {"method": "optB88-vdW", "program": "VASP 6.6.1", "values": {"magnetic order": "antiferromagnetic", "spin moment of Cr": 2.21}}, {"method": "PBE+D3", "program": "our DFT code", "values": {"magnetic order": "antiferromagnetic", "spin moment of Cr": 2.18}, "vCPU_hours": 1.2, "longest_run": "Our DFT code, PBE+D3 single point with band energies (16 atoms, 1,568 k-points, bands at 344 k-points, spin-polarised): 52 s on 16 vCPUs (AMD EPYC)"}, {"method": "rev-vdW-DF2", "program": "VASP 6.6.1", "values": {"magnetic order": "antiferromagnetic", "spin moment of Cr": 2.18}}, {"method": "revPBE+D3", "program": "our DFT code", "values": {"magnetic order": "antiferromagnetic", "spin moment of Cr": 2.19}, "vCPU_hours": 1.1, "longest_run": "Our DFT code, revPBE+D3 single point with band energies (16 atoms, 1,568 k-points, bands at 344 k-points, spin-polarised): 59 s on 16 vCPUs (AMD EPYC)"}, {"method": "rVV10", "program": "VASP 6.6.1", "values": {"magnetic order": "antiferromagnetic", "spin moment of Cr": 2.21}}, {"method": "vdW-DF-cx", "program": "VASP 6.6.1", "values": {"magnetic order": "antiferromagnetic", "spin moment of Cr": 2.15}}, {"method": "vdW-DF2", "program": "VASP 6.6.1", "values": {"magnetic order": "antiferromagnetic", "spin moment of Cr": 2.3}}, {"method": "vdW-DF3-opt2", "program": "VASP 6.6.1", "values": {"magnetic order": "antiferromagnetic", "spin moment of Cr": 2.17}}], "meta-GGAs": [{"method": "LAK", "program": "VASP 6.6.1", "values": {"magnetic order": "antiferromagnetic", "spin moment of Cr": 2.42}}, {"method": "MS2", "program": "VASP 6.6.1", "notes": ["In our tests on magnetic metals, MS2's runs in VASP on one structure settled in states up to 0.17 eV per atom apart."], "values": {"magnetic order": "antiferromagnetic", "spin moment of Cr": 2.3}}, {"method": "revTPSS", "program": "VASP 6.6.1", "values": {"magnetic order": "antiferromagnetic", "spin moment of Cr": 2.21}}, {"method": "r²SCAN", "program": "our DFT code", "notes": ["In our tests r²SCAN made most magnetic metals' net moments too large, a few by over half. A weak moment can be several times too large, and even a large one may not be real."], "values": {"magnetic order": "antiferromagnetic", "spin moment of Cr": 2.33}, "vCPU_hours": 1.1, "H100_GPU_hours": 0.0027, "longest_run": "Our DFT code, r²SCAN relaxation (16 atoms, 1,568 k-points, spin-polarised, 5 steps): 1.7 min on 16 vCPUs (Intel Xeon)"}, {"method": "r²SCAN", "program": "VASP 6.6.1", "notes": ["In our tests r²SCAN made most magnetic metals' net moments too large, a few by over half. A weak moment can be several times too large, and even a large one may not be real."], "caution": "Some of these results are doubtful; see the notes after them.", "values": {"magnetic order": "antiferromagnetic", "spin moment of Cr": 2.34}, "notes_on_the_results": {"notes": ["By our own fit to the orders' energies, the Cr–Cr pairs at 2.95 Å favour opposed spins, yet this order has 1/3 of them parallel. So a non-collinear order, which this search leaves out, may be lower on the undistorted crystal, although this order's distortion can make up for that."]}}, {"method": "r²SCAN+D3", "program": "our DFT code", "notes": ["In our tests, without D3, r²SCAN made most magnetic metals' net moments too large, a few by over half. A weak moment can be several times too large, and even a large one may not be real."], "values": {"magnetic order": "antiferromagnetic", "spin moment of Cr": 2.32}, "vCPU_hours": 2.0, "longest_run": "Our DFT code, r²SCAN+D3 single point (16 atoms, 1,568 k-points, spin-polarised): 1.8 min on 16 vCPUs (Intel Xeon)"}, {"method": "r²SCAN+D4", "program": "our DFT code", "notes": ["In our tests, without D4, r²SCAN made most magnetic metals' net moments too large, a few by over half. A weak moment can be several times too large, and even a large one may not be real."], "values": {"magnetic order": "antiferromagnetic", "spin moment of Cr": 2.37}, "vCPU_hours": 1.1, "longest_run": "Our DFT code, r²SCAN+D4 single point (16 atoms, 1,568 k-points, spin-polarised): 42 s on 16 vCPUs (AMD EPYC)"}, {"method": "r²SCAN+rVV10", "program": "our DFT code", "notes": ["In our tests, without rVV10, r²SCAN made most magnetic metals' net moments too large, a few by over half. A weak moment can be several times too large, and even a large one may not be real."], "values": {"magnetic order": "antiferromagnetic", "spin moment of Cr": 2.32}, "vCPU_hours": 1.6, "longest_run": "Our DFT code, r²SCAN+rVV10 relaxation (8 atoms, 3,136 k-points, spin-polarised, 5 steps): 56 s on 16 vCPUs (AMD EPYC)"}, {"method": "SCAN", "program": "VASP 6.6.1", "values": {"magnetic order": "antiferromagnetic", "spin moment of Cr": 2.32}}], "functionals with a Hubbard U": [{"method": "PBE+U", "program": "our DFT code", "values": {"magnetic order": "antiferromagnetic", "spin moment of Cr": 2.43}, "vCPU_hours": 1.3, "longest_run": "Our DFT code, PBE+U single point with band energies (16 atoms, 1,568 k-points, bands at 348 k-points, spin-polarised): 72 s on 16 vCPUs (Intel Xeon)"}, {"method": "r²SCAN+U", "program": "our DFT code", "values": {"magnetic order": "antiferromagnetic", "spin moment of Cr": 2.39}, "vCPU_hours": 2.1, "longest_run": "Our DFT code, r²SCAN+U single point (16 atoms, 1,568 k-points, spin-polarised): 93 s on 16 vCPUs (Intel Xeon)"}], "hybrid functionals": [{"method": "B3LYP", "program": "our DFT code", "qualified_as": {"magnetic order": "undecided"}, "values": {"magnetic order": "antiferromagnetic", "spin moment of Cr": 2.43}, "vCPU_hours": 30, "H100_GPU_hours": 0.0027, "longest_run": "Our DFT code, B3LYP relaxation (16 atoms, 200 k-points, spin-polarised, 5 steps): 30 min on 32 vCPUs (AMD EPYC)"}, {"method": "HSE06", "program": "our DFT code", "qualified_as": {"magnetic order": "undecided"}, "values": {"magnetic order": "antiferromagnetic", "spin moment of Cr": 2.42}, "vCPU_hours": 19, "H100_GPU_hours": 0.0027, "longest_run": "Our DFT code, HSE06 relaxation (16 atoms, 200 k-points, spin-polarised, 5 steps): 14 min on 32 vCPUs (AMD EPYC)"}, {"method": "HSE06+D3", "program": "our DFT code", "qualified_as": {"magnetic order": "undecided"}, "values": {"magnetic order": "antiferromagnetic", "spin moment of Cr": 2.4}, "vCPU_hours": 26, "longest_run": "Our DFT code, HSE06+D3 relaxation (16 atoms, 200 k-points, spin-polarised, 5 steps): 22 min on 32 vCPUs (AMD EPYC)"}, {"method": "HSEsol", "program": "our DFT code", "qualified_as": {"magnetic order": "undecided"}, "values": {"magnetic order": "antiferromagnetic", "spin moment of Cr": 2.39}, "vCPU_hours": 29, "H100_GPU_hours": 0.0027, "longest_run": "Our DFT code, HSEsol relaxation (16 atoms, 200 k-points, spin-polarised, 5 steps): 24 min on 32 vCPUs (Intel Xeon)"}, {"method": "PBE0", "program": "our DFT code", "qualified_as": {"magnetic order": "undecided"}, "values": {"magnetic order": "antiferromagnetic", "spin moment of Cr": 2.42}, "vCPU_hours": 26, "H100_GPU_hours": 0.0027, "longest_run": "Our DFT code, PBE0 single point (16 atoms, 200 k-points, spin-polarised): 17 min on 32 vCPUs (Intel Xeon)"}, {"method": "r²SCAN0", "program": "our DFT code", "qualified_as": {"magnetic order": "undecided"}, "values": {"magnetic order": "antiferromagnetic", "spin moment of Cr": 2.44}, "vCPU_hours": 20, "H100_GPU_hours": 0.0027, "longest_run": "Our DFT code, r²SCAN0 relaxation (16 atoms, 200 k-points, spin-polarised, 5 steps): 16 min on 32 vCPUs (AMD EPYC)"}, {"method": "r²SCANh", "program": "our DFT code", "qualified_as": {"magnetic order": "undecided"}, "values": {"magnetic order": "antiferromagnetic", "spin moment of Cr": 2.39}, "vCPU_hours": 34, "H100_GPU_hours": 0.0027, "longest_run": "Our DFT code, r²SCANh relaxation (16 atoms, 200 k-points, spin-polarised, 5 steps): 43 min on 32 vCPUs (AMD EPYC)"}]}, "without_a_value": [{"methods": ["OFR2 in VASP"], "why": "Our set-up doesn't run it."}]}